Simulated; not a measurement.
{"formula": "HfSi", "space_group": "Pnma", "property": "cell", "units": {"volume": "Å³ per atom", "a": "Å", "b": "Å", "c": "Å"}, "notes": ["The measured volume is a single paper's, mostly at room temperature, and other papers' can differ from it by 1 or 2%.", "A calculated cell leaves out zero-point and thermal expansion, unless its method names them.", "The starting structure is a measured one from the Crystallography Open Database, with 8 atoms in the primitive cell.", "A method without structure_from relaxed the crystal itself. Its time sums all of its runs on this crystal, with any search of magnetic orders. A method with structure_from starts from that ground state, whose runs its time leaves out, and so does one with relaxed_again_from, which then relaxes the crystal by its own method. Runs on elements and free atoms, which many crystals share, are mostly left out too. Machines differ, so like runs' times can differ severalfold. K-points are counted before symmetry."], "measured": [{"quantity": "volume", "value": 16.96, "conditions": "at an unlisted temperature", "source": "Russian Metallurgy, page 128, 1969; COD 1538648"}, {"quantity": "a", "value": 6.889, "conditions": "at an unlisted temperature", "source": "Russian Metallurgy, page 128, 1969; COD 1538648"}, {"quantity": "b", "value": 3.772, "conditions": "at an unlisted temperature", "source": "Russian Metallurgy, page 128, 1969; COD 1538648"}, {"quantity": "c", "value": 5.223, "conditions": "at an unlisted temperature", "source": "Russian Metallurgy, page 128, 1969; COD 1538648"}], "calculated": {"learned potentials": [{"method": "MACE-MPA-0 (a learned potential that was trained on PBE), at its own relaxed structure and not DFT's", "program": "UPET 0.3.1; MACE 0.3.16; ASE 3.30", "calculation": "a look by learned potentials", "values": {"volume": 17.02}, "minus_measured": {"volume": 0.06}, "vCPU_hours": 0.24, "longest_run": "The learned potentials MACE-MPA-0, PET-MAD, PET-OMat and PET-OMATPES, relaxation in each (36 atoms): 34 s on 4 vCPUs (Intel Xeon)", "time_is_shared_with": ["PET-MAD", "PET-OMATPES", "PET-OMat"]}, {"method": "PET-MAD (a learned potential that was trained on r²SCAN), at its own relaxed structure and not DFT's", "program": "UPET 0.3.1; MACE 0.3.16; ASE 3.30", "calculation": "a look by learned potentials", "values": {"volume": 16.94}, "minus_measured": {"volume": -0.02}, "vCPU_hours": 0.24, "longest_run": "The learned potentials MACE-MPA-0, PET-MAD, PET-OMat and PET-OMATPES, relaxation in each (36 atoms): 34 s on 4 vCPUs (Intel Xeon)", "time_is_shared_with": ["PET-OMATPES", "PET-OMat", "MACE-MPA-0"]}, {"method": "PET-OMat (a learned potential that was trained on PBE), at its own relaxed structure and not DFT's", "program": "UPET 0.3.1; MACE 0.3.16; ASE 3.30", "calculation": "a look by learned potentials", "values": {"volume": 17.18}, "minus_measured": {"volume": 0.22}, "vCPU_hours": 0.24, "longest_run": "The learned potentials MACE-MPA-0, PET-MAD, PET-OMat and PET-OMATPES, relaxation in each (36 atoms): 34 s on 4 vCPUs (Intel Xeon)", "time_is_shared_with": ["PET-MAD", "PET-OMATPES", "MACE-MPA-0"]}, {"method": "PET-OMATPES (a learned potential that was trained on r²SCAN), at its own relaxed structure and not DFT's", "program": "UPET 0.3.1; MACE 0.3.16; ASE 3.30", "calculation": "a look by learned potentials", "values": {"volume": 16.88}, "minus_measured": {"volume": -0.08}, "vCPU_hours": 0.24, "longest_run": "The learned potentials MACE-MPA-0, PET-MAD, PET-OMat and PET-OMATPES, relaxation in each (36 atoms): 34 s on 4 vCPUs (Intel Xeon)", "time_is_shared_with": ["PET-MAD", "PET-OMat", "MACE-MPA-0"]}], "the local density approximation": [{"method": "LDA", "program": "our DFT code", "values": {"volume": 16.28, "a": 6.777, "b": 3.722, "c": 5.165}, "minus_measured": {"volume": -0.68, "a": -0.112, "b": -0.05, "c": -0.058}, "volume_above_measured_percent": -4.0, "vCPU_hours": 0.22, "longest_run": "Our DFT code, LDA single point (8 atoms, 660 k-points): 28 s on 4 vCPUs (Intel Xeon)"}], "GGAs": [{"method": "AM05", "program": "VASP 6.6.1", "values": {"volume": 16.64, "a": 6.816, "b": 3.755, "c": 5.2}, "minus_measured": {"volume": -0.32, "a": -0.073, "b": -0.017, "c": -0.023}, "volume_above_measured_percent": -1.9}, {"method": "BLYP", "program": "our DFT code", "values": {"volume": 17.83, "a": 7.016, "b": 3.83, "c": 5.307}, "minus_measured": {"volume": 0.87, "a": 0.127, "b": 0.058, "c": 0.084}, "volume_above_measured_percent": 5.1, "vCPU_hours": 0.26, "longest_run": "Our DFT code, BLYP single point with band energies (8 atoms, 320 k-points, bands at 10 k-points): 48 s on 4 vCPUs (Intel Xeon)"}, {"method": "PBE", "program": "VASP 6.6.1", "values": {"volume": 17.19, "a": 6.905, "b": 3.793, "c": 5.25}, "minus_measured": {"volume": 0.23, "a": 0.016, "b": 0.021, "c": 0.027}, "volume_above_measured_percent": 1.3}, {"method": "PBE", "program": "our DFT code", "values": {"volume": 17.17, "a": 6.9, "b": 3.793, "c": 5.249}, "minus_measured": {"volume": 0.21, "a": 0.011, "b": 0.021, "c": 0.026}, "volume_above_measured_percent": 1.2, "vCPU_hours": 0.25, "longest_run": "Our DFT code, PBE single point with band energies (8 atoms, 320 k-points, bands at 290 k-points): 33 s on 4 vCPUs (Intel Xeon)"}, {"method": "PBEsol", "program": "our DFT code", "values": {"volume": 16.68, "a": 6.825, "b": 3.758, "c": 5.202}, "minus_measured": {"volume": -0.28, "a": -0.064, "b": -0.014, "c": -0.021}, "volume_above_measured_percent": -1.7, "vCPU_hours": 0.3, "longest_run": "Our DFT code, PBEsol single point with band energies (8 atoms, 360 k-points, bands at 290 k-points): 61 s on 4 vCPUs (Intel Xeon)"}, {"method": "PBEsol", "program": "VASP 6.6.1", "values": {"volume": 16.71, "a": 6.831, "b": 3.76, "c": 5.206}, "minus_measured": {"volume": -0.25, "a": -0.058, "b": -0.012, "c": -0.017}, "volume_above_measured_percent": -1.5}, {"method": "revPBE", "program": "our DFT code", "values": {"volume": 17.41, "a": 6.934, "b": 3.81, "c": 5.271}, "minus_measured": {"volume": 0.45, "a": 0.045, "b": 0.038, "c": 0.048}, "volume_above_measured_percent": 2.6, "vCPU_hours": 0.29, "longest_run": "Our DFT code, revPBE single point with band energies (8 atoms, 320 k-points, bands at 282 k-points): 33 s on 4 vCPUs (Intel Xeon)"}, {"method": "RPBE", "program": "our DFT code", "values": {"volume": 17.49, "a": 6.946, "b": 3.817, "c": 5.279}, "minus_measured": {"volume": 0.53, "a": 0.057, "b": 0.045, "c": 0.056}, "volume_above_measured_percent": 3.1, "vCPU_hours": 0.24, "longest_run": "Our DFT code, RPBE single point with band energies (8 atoms, 320 k-points, bands at 282 k-points): 30 s on 4 vCPUs (Intel Xeon)"}], "GGAs with dispersion forces": [{"method": "BEEF-vdW", "program": "VASP 6.6.1", "values": {"volume": 17.09, "a": 6.894, "b": 3.782, "c": 5.243}, "minus_measured": {"volume": 0.13, "a": 0.005, "b": 0.01, "c": 0.02}, "volume_above_measured_percent": 0.7}, {"method": "optB86b-vdW", "program": "VASP 6.6.1", "values": {"volume": 16.96, "a": 6.873, "b": 3.775, "c": 5.23}, "minus_measured": {"volume": 0.0, "a": -0.016, "b": 0.003, "c": 0.007}, "volume_above_measured_percent": 0.0}, {"method": "optB88-vdW", "program": "VASP 6.6.1", "values": {"volume": 17.19, "a": 6.915, "b": 3.789, "c": 5.249}, "minus_measured": {"volume": 0.23, "a": 0.026, "b": 0.017, "c": 0.026}, "volume_above_measured_percent": 1.3}, {"method": "PBE+D3", "program": "our DFT code", "values": {"volume": 16.65, "a": 6.825, "b": 3.75, "c": 5.203}, "minus_measured": {"volume": -0.31, "a": -0.064, "b": -0.022, "c": -0.02}, "volume_above_measured_percent": -1.9, "vCPU_hours": 0.3, "longest_run": "Our DFT code, PBE+D3 single point with band energies (8 atoms, 360 k-points, bands at 290 k-points): 32 s on 4 vCPUs (Intel Xeon)"}, {"method": "rev-vdW-DF2", "program": "VASP 6.6.1", "values": {"volume": 16.98, "a": 6.876, "b": 3.776, "c": 5.231}, "minus_measured": {"volume": 0.02, "a": -0.013, "b": 0.004, "c": 0.008}, "volume_above_measured_percent": 0.1}, {"method": "revPBE+D3", "program": "our DFT code", "values": {"volume": 16.43, "a": 6.794, "b": 3.732, "c": 5.185}, "minus_measured": {"volume": -0.53, "a": -0.095, "b": -0.04, "c": -0.038}, "volume_above_measured_percent": -3.1, "vCPU_hours": 0.33, "longest_run": "Our DFT code, revPBE+D3 single point with band energies (8 atoms, 360 k-points, bands at 290 k-points): 33 s on 4 vCPUs (Intel Xeon)"}, {"method": "rVV10", "program": "VASP 6.6.1", "values": {"volume": 17.32, "a": 6.928, "b": 3.798, "c": 5.267}, "minus_measured": {"volume": 0.36, "a": 0.039, "b": 0.026, "c": 0.044}, "volume_above_measured_percent": 2.1}, {"method": "vdW-DF-cx", "program": "VASP 6.6.1", "values": {"volume": 16.82, "a": 6.849, "b": 3.766, "c": 5.217}, "minus_measured": {"volume": -0.14, "a": -0.04, "b": -0.006, "c": -0.006}, "volume_above_measured_percent": -0.8}, {"method": "vdW-DF2", "program": "VASP 6.6.1", "values": {"volume": 18.0, "a": 7.033, "b": 3.846, "c": 5.323}, "minus_measured": {"volume": 1.04, "a": 0.144, "b": 0.074, "c": 0.1}, "volume_above_measured_percent": 6.1}, {"method": "vdW-DF3-opt2", "program": "VASP 6.6.1", "values": {"volume": 16.93, "a": 6.869, "b": 3.772, "c": 5.227}, "minus_measured": {"volume": -0.03, "a": -0.02, "b": 0.0, "c": 0.004}, "volume_above_measured_percent": -0.2}], "meta-GGAs": [{"method": "LAK", "program": "VASP 6.6.1", "values": {"volume": 17.27, "a": 6.929, "b": 3.79, "c": 5.26}, "minus_measured": {"volume": 0.31, "a": 0.04, "b": 0.018, "c": 0.037}, "volume_above_measured_percent": 1.8}, {"method": "MS2", "program": "VASP 6.6.1", "values": {"volume": 16.69, "a": 6.838, "b": 3.755, "c": 5.201}, "minus_measured": {"volume": -0.27, "a": -0.051, "b": -0.017, "c": -0.022}, "volume_above_measured_percent": -1.6}, {"method": "OFR2", "program": "VASP 6.6.1", "values": {"volume": 16.77, "a": 6.84, "b": 3.767, "c": 5.206}, "minus_measured": {"volume": -0.19, "a": -0.049, "b": -0.005, "c": -0.017}, "volume_above_measured_percent": -1.2}, {"method": "revTPSS", "program": "VASP 6.6.1", "values": {"volume": 16.7, "a": 6.828, "b": 3.758, "c": 5.206}, "minus_measured": {"volume": -0.26, "a": -0.061, "b": -0.014, "c": -0.017}, "volume_above_measured_percent": -1.6}, {"method": "r²SCAN", "program": "our DFT code", "values": {"volume": 16.92, "a": 6.868, "b": 3.772, "c": 5.226}, "minus_measured": {"volume": -0.04, "a": -0.021, "b": 0.0, "c": 0.003}, "volume_above_measured_percent": -0.2, "vCPU_hours": 0.33, "longest_run": "Our DFT code, r²SCAN single point (8 atoms, 240 k-points, spin-polarised, light settings): 18 s on 4 vCPUs (AMD EPYC)"}, {"method": "r²SCAN", "program": "VASP 6.6.1", "values": {"volume": 16.91, "a": 6.87, "b": 3.769, "c": 5.225}, "minus_measured": {"volume": -0.05, "a": -0.019, "b": -0.003, "c": 0.002}, "volume_above_measured_percent": -0.3}, {"method": "r²SCAN", "program": "ABINIT 10.8.3", "values": {"volume": 16.94, "a": 6.874, "b": 3.771, "c": 5.228}, "minus_measured": {"volume": -0.02, "a": -0.015, "b": -0.001, "c": 0.005}, "volume_above_measured_percent": -0.1}, {"method": "r²SCAN+D3", "program": "our DFT code", "values": {"volume": 16.69, "a": 6.834, "b": 3.754, "c": 5.205}, "minus_measured": {"volume": -0.27, "a": -0.055, "b": -0.018, "c": -0.018}, "volume_above_measured_percent": -1.6, "vCPU_hours": 0.34, "longest_run": "Our DFT code, r²SCAN+D3 single point (8 atoms, 630 k-points): 25 s on 4 vCPUs (Intel Xeon)"}, {"method": "r²SCAN+D4", "program": "our DFT code", "values": {"volume": 16.82, "a": 6.852, "b": 3.765, "c": 5.217}, "minus_measured": {"volume": -0.14, "a": -0.037, "b": -0.007, "c": -0.006}, "volume_above_measured_percent": -0.8, "vCPU_hours": 0.35, "longest_run": "Our DFT code, r²SCAN+D4 single point (8 atoms, 240 k-points, spin-polarised, light settings): 30 s on 4 vCPUs (Intel Xeon)"}, {"method": "r²SCAN+rVV10", "program": "our DFT code", "values": {"volume": 16.81, "a": 6.849, "b": 3.764, "c": 5.216}, "minus_measured": {"volume": -0.15, "a": -0.04, "b": -0.008, "c": -0.007}, "volume_above_measured_percent": -0.9, "vCPU_hours": 0.38, "longest_run": "Our DFT code, r²SCAN+rVV10 single point (8 atoms, 240 k-points, spin-polarised, light settings): 46 s on 4 vCPUs (Intel Xeon)"}, {"method": "r²SCAN-L", "program": "VASP 6.6.1", "values": {"volume": 17.0, "a": 6.882, "b": 3.781, "c": 5.225}, "minus_measured": {"volume": 0.04, "a": -0.007, "b": 0.009, "c": 0.002}, "volume_above_measured_percent": 0.2}, {"method": "SCAN", "program": "VASP 6.6.1", "values": {"volume": 16.72, "a": 6.852, "b": 3.745, "c": 5.212}, "minus_measured": {"volume": -0.24, "a": -0.037, "b": -0.027, "c": -0.011}, "volume_above_measured_percent": -1.5}], "hybrid functionals": [{"method": "B3LYP", "program": "our DFT code", "values": {"volume": 17.45, "a": 6.967, "b": 3.805, "c": 5.267}, "minus_measured": {"volume": 0.49, "a": 0.078, "b": 0.033, "c": 0.044}, "volume_above_measured_percent": 2.9, "vCPU_hours": 1.6, "longest_run": "Our DFT code, B3LYP relaxation (8 atoms, 108 k-points, 6 steps): 5.1 min on 16 vCPUs (AMD EPYC)"}, {"method": "HSE06", "program": "our DFT code", "values": {"volume": 16.99, "a": 6.883, "b": 3.776, "c": 5.229}, "minus_measured": {"volume": 0.03, "a": -0.006, "b": 0.004, "c": 0.006}, "volume_above_measured_percent": 0.1, "vCPU_hours": 1.2, "longest_run": "Our DFT code, HSE06 relaxation (8 atoms, 108 k-points, 5 steps): 3.2 min on 16 vCPUs (AMD EPYC)"}, {"method": "HSE06", "program": "VASP 6.6.1", "values": {"volume": 16.85, "a": 6.885, "b": 3.741, "c": 5.235}, "minus_measured": {"volume": -0.11, "a": -0.004, "b": -0.031, "c": 0.012}, "volume_above_measured_percent": -0.7}, {"method": "HSE06+D3", "program": "our DFT code", "values": {"volume": 16.3, "a": 6.779, "b": 3.724, "c": 5.165}, "minus_measured": {"volume": -0.66, "a": -0.11, "b": -0.048, "c": -0.058}, "volume_above_measured_percent": -3.9, "vCPU_hours": 4.2, "longest_run": "Our DFT code, HSE06+D3 relaxation (8 atoms, 108 k-points, 7 steps): 15 min on 16 vCPUs (Intel Xeon)"}, {"method": "HSEsol", "program": "our DFT code", "values": {"volume": 16.65, "a": 6.831, "b": 3.752, "c": 5.197}, "minus_measured": {"volume": -0.31, "a": -0.058, "b": -0.02, "c": -0.026}, "volume_above_measured_percent": -1.9, "vCPU_hours": 1.1, "longest_run": "Our DFT code, HSEsol relaxation (8 atoms, 108 k-points, 6 steps): 3.4 min on 16 vCPUs (AMD EPYC)"}, {"method": "PBE0", "program": "our DFT code", "values": {"volume": 16.95, "a": 6.881, "b": 3.772, "c": 5.226}, "minus_measured": {"volume": -0.01, "a": -0.008, "b": 0.0, "c": 0.003}, "volume_above_measured_percent": -0.1, "vCPU_hours": 0.96, "longest_run": "Our DFT code, PBE0 relaxation (8 atoms, 108 k-points, 5 steps): 2.7 min on 16 vCPUs (AMD EPYC)"}, {"method": "r²SCAN0", "program": "our DFT code", "values": {"volume": 16.83, "a": 6.86, "b": 3.762, "c": 5.217}, "minus_measured": {"volume": -0.13, "a": -0.029, "b": -0.01, "c": -0.006}, "volume_above_measured_percent": -0.8, "vCPU_hours": 0.95, "longest_run": "Our DFT code, r²SCAN0 relaxation (8 atoms, 108 k-points, 4 steps): 2.8 min on 16 vCPUs (AMD EPYC)"}, {"method": "r²SCANh", "program": "our DFT code", "values": {"volume": 16.88, "a": 6.868, "b": 3.768, "c": 5.22}, "minus_measured": {"volume": -0.08, "a": -0.021, "b": -0.004, "c": -0.003}, "volume_above_measured_percent": -0.5, "vCPU_hours": 0.73, "longest_run": "Our DFT code, r²SCANh relaxation (8 atoms, 108 k-points, 4 steps): 2.0 min on 16 vCPUs (AMD EPYC)"}]}}